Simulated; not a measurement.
{"formula": "NiCl2", "space_group": "R-3m", "property": "cell", "units": {"volume": "Å³ per atom", "a": "Å", "c": "Å"}, "notes": ["The measured volume is a single paper's, mostly at room temperature, and other papers' can differ from it by 1 or 2%.", "A calculated cell leaves out zero-point and thermal expansion, unless its method names them.", "The starting structure is a measured one from the Crystallography Open Database, with 3 atoms in the primitive cell.", "The ground states with a U are in r²SCAN+U+rVV10 (U = 2.4 eV on Ni) and PBE+U (U = 6.2 eV on Ni).", "Each ground state has the lowest of a few collinear magnetic orders, which needn't be the real crystal's.", "A method without structure_from relaxed the crystal itself. Its time sums all of its runs on this crystal, with any search of magnetic orders. A method with structure_from starts from that ground state, whose runs its time leaves out, and so does one with relaxed_again_from, which then relaxes the crystal by its own method. Runs on elements and free atoms, which many crystals share, are mostly left out too. Machines differ, so like runs' times can differ severalfold. K-points are counted before symmetry."], "caution": "Some of these results are doubtful; see the notes after them.", "measured": [{"quantity": "volume", "value": 20.31, "conditions": "at an unlisted temperature", "source": "Ferrari et al., Acta Crystallographica 16, 846, 1963; COD 2310380"}, {"quantity": "a", "value": 3.483, "conditions": "at an unlisted temperature", "source": "Ferrari et al., Acta Crystallographica 16, 846, 1963; COD 2310380"}, {"quantity": "c", "value": 17.4, "conditions": "at an unlisted temperature", "source": "Ferrari et al., Acta Crystallographica 16, 846, 1963; COD 2310380"}], "calculated": {"learned potentials": [{"method": "MACE-MPA-0 (a learned potential that was trained on PBE), at its own relaxed structure and not DFT's", "program": "UPET 0.3.1; MACE 0.3.16; ASE 3.30", "calculation": "a look by learned potentials", "notes": ["If its parts are held together only weakly, the volume can be far off, since the energy then changes little with the gaps between them and no potential has dispersion."], "values": {"volume": 23.75}, "minus_measured": {"volume": 3.44}, "vCPU_hours": 0.37, "longest_run": "The learned potentials MACE-MPA-0, PET-MAD, PET-OMat and PET-OMATPES, relaxation in each (14 atoms): 61 s on 4 vCPUs (AMD EPYC)", "time_is_shared_with": ["PET-OMATPES", "PET-OMat"]}, {"method": "PET-OMat (a learned potential that was trained on PBE), at its own relaxed structure and not DFT's", "program": "UPET 0.3.1; MACE 0.3.16; ASE 3.30", "calculation": "a look by learned potentials", "notes": ["If its parts are held together only weakly, the volume can be far off, since the energy then changes little with the gaps between them and no potential has dispersion."], "values": {"volume": 21.86}, "minus_measured": {"volume": 1.55}, "vCPU_hours": 0.37, "longest_run": "The learned potentials MACE-MPA-0, PET-MAD, PET-OMat and PET-OMATPES, relaxation in each (14 atoms): 61 s on 4 vCPUs (AMD EPYC)", "time_is_shared_with": ["PET-OMATPES", "MACE-MPA-0"]}, {"method": "PET-OMATPES (a learned potential that was trained on r²SCAN), at its own relaxed structure and not DFT's", "program": "UPET 0.3.1; MACE 0.3.16; ASE 3.30", "calculation": "a look by learned potentials", "notes": ["If its parts are held together only weakly, the volume can be far off, since the energy then changes little with the gaps between them and no potential has dispersion."], "values": {"volume": 20.8}, "minus_measured": {"volume": 0.49}, "vCPU_hours": 0.37, "longest_run": "The learned potentials MACE-MPA-0, PET-MAD, PET-OMat and PET-OMATPES, relaxation in each (14 atoms): 61 s on 4 vCPUs (AMD EPYC)", "time_is_shared_with": ["PET-OMat", "MACE-MPA-0"]}], "the local density approximation": [{"method": "LDA", "program": "our DFT code", "values": {"volume": 17.83, "a": 3.371, "c": 16.302}, "minus_measured": {"volume": -2.48, "a": -0.112, "c": -1.098}, "volume_above_measured_percent": -12.2, "magnetic_order": "antiferromagnetic", "vCPU_hours": 0.19, "longest_run": "Our DFT code, LDA relaxation (3 atoms, 338 k-points, spin-polarised, 10 steps): 49 s on 4 vCPUs (AMD EPYC)"}], "GGAs": [{"method": "AM05", "program": "VASP 6.6.1", "caution": "Some of these results are doubtful; see the notes after them.", "values": {"volume": 31.22}, "minus_measured": {"volume": 10.91}, "volume_above_measured_percent": 53.7, "magnetic_order": "ferromagnetic, undecided"}, {"method": "BLYP", "program": "our DFT code", "caution": "Some of these results are doubtful; see the notes after them.", "values": {"volume": 37.8}, "minus_measured": {"volume": 17.49}, "volume_above_measured_percent": 86.1, "magnetic_order": "ferromagnetic, undecided", "vCPU_hours": 0.39, "longest_run": "Our DFT code, BLYP relaxation, unconverged (3 atoms, 196 k-points, spin-polarised, 30 steps): 59 s on 4 vCPUs (AMD EPYC)"}, {"method": "PBE", "program": "VASP 6.6.1", "values": {"volume": 23.58, "a": 3.495, "c": 20.061}, "minus_measured": {"volume": 3.27, "a": 0.012, "c": 2.661}, "volume_above_measured_percent": 16.1, "magnetic_order": "ferromagnetic, undecided"}, {"method": "PBE", "program": "our DFT code", "values": {"volume": 23.5, "a": 3.494, "c": 20.014}, "minus_measured": {"volume": 3.19, "a": 0.011, "c": 2.614}, "volume_above_measured_percent": 15.7, "magnetic_order": "antiferromagnetic, undecided", "vCPU_hours": 0.22, "longest_run": "Our DFT code, PBE relaxation (6 atoms, 100 k-points, spin-polarised, 13 steps): 56 s on 4 vCPUs (Intel Xeon)"}, {"method": "PBEsol", "program": "our DFT code", "values": {"volume": 20.25, "a": 3.418, "c": 18.018}, "minus_measured": {"volume": -0.06, "a": -0.065, "c": 0.618}, "volume_above_measured_percent": -0.3, "magnetic_order": "antiferromagnetic", "vCPU_hours": 0.23, "longest_run": "Our DFT code, PBEsol relaxation (6 atoms, 361 k-points, spin-polarised, 11 steps): 1.8 min on 4 vCPUs (AMD EPYC)"}, {"method": "PBEsol", "program": "VASP 6.6.1", "values": {"volume": 20.4, "a": 3.421, "c": 18.115}, "minus_measured": {"volume": 0.09, "a": -0.062, "c": 0.715}, "volume_above_measured_percent": 0.4, "magnetic_order": "antiferromagnetic, undecided"}, {"method": "revPBE", "program": "our DFT code", "caution": "Some of these results are doubtful; see the notes after them.", "values": {"volume": 28.6, "a": 3.54, "c": 23.718}, "minus_measured": {"volume": 8.29, "a": 0.057, "c": 6.318}, "volume_above_measured_percent": 40.8, "magnetic_order": "ferromagnetic, undecided", "vCPU_hours": 0.17, "longest_run": "Our DFT code, revPBE relaxation (3 atoms, 196 k-points, spin-polarised, 22 steps): 39 s on 4 vCPUs (AMD EPYC)"}, {"method": "RPBE", "program": "our DFT code", "caution": "Some of these results are doubtful; see the notes after them.", "values": {"volume": 26.26, "a": 3.556, "c": 21.584}, "minus_measured": {"volume": 5.95, "a": 0.073, "c": 4.184}, "volume_above_measured_percent": 29.3, "magnetic_order": "ferromagnetic, undecided", "vCPU_hours": 0.14, "longest_run": "Our DFT code, RPBE relaxation (6 atoms, 289 k-points, spin-polarised, 2 steps): 17 s on 4 vCPUs (AMD EPYC)"}], "GGAs with dispersion forces": [{"method": "BEEF-vdW", "program": "VASP 6.6.1", "values": {"volume": 21.69, "a": 3.533, "c": 18.059}, "minus_measured": {"volume": 1.38, "a": 0.05, "c": 0.659}, "volume_above_measured_percent": 6.8, "magnetic_order": "antiferromagnetic"}, {"method": "optB86b-vdW", "program": "VASP 6.6.1", "values": {"volume": 19.41, "a": 3.45, "c": 16.947}, "minus_measured": {"volume": -0.9, "a": -0.033, "c": -0.453}, "volume_above_measured_percent": -4.4, "magnetic_order": "antiferromagnetic"}, {"method": "optB88-vdW", "program": "VASP 6.6.1", "values": {"volume": 19.78, "a": 3.477, "c": 16.999}, "minus_measured": {"volume": -0.53, "a": -0.006, "c": -0.401}, "volume_above_measured_percent": -2.6, "magnetic_order": "antiferromagnetic"}, {"method": "PBE+D3", "program": "our DFT code", "caution": "Some of these results are doubtful; see the notes after them.", "values": {"volume": 19.57, "a": 3.453, "c": 17.057}, "minus_measured": {"volume": -0.74, "a": -0.03, "c": -0.343}, "volume_above_measured_percent": -3.7, "magnetic_order": "antiferromagnetic", "vCPU_hours": 0.14, "longest_run": "Our DFT code, PBE+D3 single point with band energies (6 atoms, 392 k-points, bands at 60 k-points, spin-polarised): 41 s on 4 vCPUs (AMD EPYC)", "notes_on_the_results": {"notes": ["D3's coefficients change steeply with this crystal's size, which may have given it a false cell, energy, modulus or magnetic order."]}}, {"method": "rev-vdW-DF2", "program": "VASP 6.6.1", "values": {"volume": 19.49, "a": 3.457, "c": 16.95}, "minus_measured": {"volume": -0.82, "a": -0.026, "c": -0.45}, "volume_above_measured_percent": -4.0, "magnetic_order": "antiferromagnetic"}, {"method": "revPBE+D3", "program": "our DFT code", "caution": "Some of these results are doubtful; see the notes after them.", "values": {"volume": 19.23, "a": 3.449, "c": 16.798}, "minus_measured": {"volume": -1.08, "a": -0.034, "c": -0.602}, "volume_above_measured_percent": -5.3, "magnetic_order": "antiferromagnetic", "vCPU_hours": 0.13, "longest_run": "Our DFT code, revPBE+D3 relaxation (6 atoms, 432 k-points, spin-polarised, 6 steps): 29 s on 4 vCPUs (AMD EPYC)", "notes_on_the_results": {"notes": ["D3's coefficients change steeply with this crystal's size, which may have given it a false cell, energy, modulus or magnetic order."]}}, {"method": "rVV10", "program": "VASP 6.6.1", "values": {"volume": 19.95, "a": 3.504, "c": 16.893}, "minus_measured": {"volume": -0.36, "a": 0.021, "c": -0.507}, "volume_above_measured_percent": -1.8, "magnetic_order": "antiferromagnetic"}, {"method": "vdW-DF-cx", "program": "VASP 6.6.1", "values": {"volume": 19.36, "a": 3.431, "c": 17.095}, "minus_measured": {"volume": -0.95, "a": -0.052, "c": -0.305}, "volume_above_measured_percent": -4.7, "magnetic_order": "antiferromagnetic"}, {"method": "vdW-DF2", "program": "VASP 6.6.1", "values": {"volume": 21.76, "a": 3.597, "c": 17.478}, "minus_measured": {"volume": 1.45, "a": 0.114, "c": 0.078}, "volume_above_measured_percent": 7.1, "magnetic_order": "antiferromagnetic"}, {"method": "vdW-DF3-opt2", "program": "VASP 6.6.1", "values": {"volume": 19.23, "a": 3.448, "c": 16.809}, "minus_measured": {"volume": -1.08, "a": -0.035, "c": -0.591}, "volume_above_measured_percent": -5.4, "magnetic_order": "antiferromagnetic"}], "meta-GGAs": [{"method": "LAK", "program": "VASP 6.6.1", "values": {"volume": 20.89, "a": 3.535, "c": 17.377}, "minus_measured": {"volume": 0.58, "a": 0.052, "c": -0.023}, "volume_above_measured_percent": 2.9, "magnetic_order": "ferromagnetic, undecided"}, {"method": "MS2", "program": "VASP 6.6.1", "values": {"volume": 21.43, "a": 3.467, "c": 18.535}, "minus_measured": {"volume": 1.12, "a": -0.016, "c": 1.135}, "volume_above_measured_percent": 5.5, "magnetic_order": "ferromagnetic, undecided"}, {"method": "revTPSS", "program": "VASP 6.6.1", "caution": "Some of these results are doubtful; see the notes after them.", "values": {"volume": 25.01, "a": 3.459, "c": 21.732}, "minus_measured": {"volume": 4.7, "a": -0.024, "c": 4.332}, "volume_above_measured_percent": 23.2, "magnetic_order": "ferromagnetic, undecided"}, {"method": "r²SCAN", "program": "our DFT code", "values": {"volume": 20.82, "a": 3.469, "c": 17.983}, "minus_measured": {"volume": 0.51, "a": -0.014, "c": 0.583}, "volume_above_measured_percent": 2.5, "magnetic_order": "antiferromagnetic", "vCPU_hours": 0.23, "longest_run": "Our DFT code, r²SCAN relaxation (3 atoms, 196 k-points, spin-polarised, 10 steps): 22 s on 4 vCPUs (AMD EPYC)"}, {"method": "r²SCAN", "program": "VASP 6.6.1", "values": {"volume": 20.84, "a": 3.469, "c": 17.996}, "minus_measured": {"volume": 0.53, "a": -0.014, "c": 0.596}, "volume_above_measured_percent": 2.6, "magnetic_order": "ferromagnetic, undecided"}, {"method": "r²SCAN", "program": "ABINIT 10.8.3", "values": {"volume": 21.06, "a": 3.474, "c": 18.138}, "minus_measured": {"volume": 0.75, "a": -0.009, "c": 0.738}, "volume_above_measured_percent": 3.7, "magnetic_order": "antiferromagnetic"}, {"method": "r²SCAN+D3", "program": "our DFT code", "values": {"volume": 19.72, "a": 3.452, "c": 17.197}, "minus_measured": {"volume": -0.59, "a": -0.031, "c": -0.203}, "volume_above_measured_percent": -2.9, "magnetic_order": "antiferromagnetic", "vCPU_hours": 0.28, "longest_run": "Our DFT code, r²SCAN+D3 single point with band energies (6 atoms, 392 k-points, bands at 60 k-points, spin-polarised): 27 s on 4 vCPUs (Intel Xeon)"}, {"method": "r²SCAN+D4", "program": "our DFT code", "values": {"volume": 19.9, "a": 3.456, "c": 17.316}, "minus_measured": {"volume": -0.41, "a": -0.027, "c": -0.084}, "volume_above_measured_percent": -2.0, "magnetic_order": "antiferromagnetic", "vCPU_hours": 0.26, "longest_run": "Our DFT code, r²SCAN+D4 single point with band energies (6 atoms, 392 k-points, bands at 47 k-points, spin-polarised): 45 s on 4 vCPUs (AMD EPYC)"}, {"method": "r²SCAN+rVV10", "program": "our DFT code", "values": {"volume": 19.62, "a": 3.449, "c": 17.14}, "minus_measured": {"volume": -0.69, "a": -0.034, "c": -0.26}, "volume_above_measured_percent": -3.4, "magnetic_order": "antiferromagnetic", "vCPU_hours": 0.37, "longest_run": "Our DFT code, r²SCAN+rVV10 relaxation (3 atoms, 196 k-points, spin-polarised, 9 steps): 38 s on 4 vCPUs (AMD EPYC)"}, {"method": "r²SCAN-L", "program": "VASP 6.6.1", "values": {"volume": 20.88, "a": 3.476, "c": 17.957}, "minus_measured": {"volume": 0.57, "a": -0.007, "c": 0.557}, "volume_above_measured_percent": 2.8, "magnetic_order": "ferromagnetic, undecided"}], "functionals with a Hubbard U": [{"method": "PBE+U", "program": "our DFT code", "caution": "Some of these results are doubtful; see the notes after them.", "values": {"volume": 24.54, "a": 3.541, "c": 20.341}, "minus_measured": {"volume": 4.23, "a": 0.058, "c": 2.941}, "volume_above_measured_percent": 20.8, "magnetic_order": "ferromagnetic, undecided", "vCPU_hours": 0.15, "longest_run": "Our DFT code, PBE+U relaxation (3 atoms, 196 k-points, spin-polarised, 14 steps): 21 s on 4 vCPUs (AMD EPYC)"}, {"method": "r²SCAN+U+rVV10", "program": "our DFT code", "values": {"volume": 19.93, "a": 3.467, "c": 17.231}, "minus_measured": {"volume": -0.38, "a": -0.016, "c": -0.169}, "volume_above_measured_percent": -1.9, "magnetic_order": "antiferromagnetic", "vCPU_hours": 0.47, "longest_run": "Our DFT code, r²SCAN+U+rVV10 relaxation (3 atoms, 196 k-points, spin-polarised, 2 steps): 44 s on 4 vCPUs (Intel Xeon)"}], "hybrid functionals": [{"method": "B3LYP", "program": "our DFT code", "caution": "Some of these results are doubtful; see the notes after them.", "values": {"volume": 31.11, "a": 3.555, "c": 25.58}, "minus_measured": {"volume": 10.8, "a": 0.072, "c": 8.18}, "volume_above_measured_percent": 53.2, "magnetic_order": "antiferromagnetic, undecided", "vCPU_hours": 4.5, "longest_run": "Our DFT code, B3LYP relaxation (6 atoms, 49 k-points, spin-polarised, 20 steps): 7.3 min on 16 vCPUs (AMD EPYC)"}, {"method": "HSE06", "program": "our DFT code", "values": {"volume": 23.35, "a": 3.493, "c": 19.889}, "minus_measured": {"volume": 3.04, "a": 0.01, "c": 2.489}, "volume_above_measured_percent": 15.0, "magnetic_order": "antiferromagnetic, undecided", "vCPU_hours": 2.7, "longest_run": "Our DFT code, HSE06 relaxation (6 atoms, 49 k-points, spin-polarised, 10 steps): 3.5 min on 16 vCPUs (AMD EPYC)"}, {"method": "HSE06+D3", "program": "our DFT code", "caution": "Some of these results are doubtful; see the notes after them.", "values": {"volume": 19.57, "a": 3.453, "c": 17.058}, "minus_measured": {"volume": -0.74, "a": -0.03, "c": -0.342}, "volume_above_measured_percent": -3.6, "magnetic_order": "antiferromagnetic", "vCPU_hours": 1.8, "longest_run": "Our DFT code, HSE06+D3 relaxation (6 atoms, 49 k-points, spin-polarised, 4 steps): 1.7 min on 16 vCPUs (AMD EPYC)", "notes_on_the_results": {"notes": ["D3's coefficients change steeply with this crystal's size, which may have given it a false cell, energy, modulus or magnetic order."]}}, {"method": "HSEsol", "program": "our DFT code", "values": {"volume": 21.14, "a": 3.439, "c": 18.574}, "minus_measured": {"volume": 0.83, "a": -0.044, "c": 1.174}, "volume_above_measured_percent": 4.1, "magnetic_order": "antiferromagnetic, undecided", "vCPU_hours": 1.9, "longest_run": "Our DFT code, HSEsol relaxation (6 atoms, 49 k-points, spin-polarised, 8 steps): 2.2 min on 16 vCPUs (AMD EPYC)"}, {"method": "PBE0", "program": "our DFT code", "values": {"volume": 23.31, "a": 3.491, "c": 19.877}, "minus_measured": {"volume": 3.0, "a": 0.008, "c": 2.477}, "volume_above_measured_percent": 14.8, "magnetic_order": "antiferromagnetic, undecided", "vCPU_hours": 3.1, "longest_run": "Our DFT code, PBE0 relaxation (6 atoms, 49 k-points, spin-polarised, 10 steps): 4.1 min on 16 vCPUs (AMD EPYC)"}, {"method": "r²SCAN0", "program": "our DFT code", "values": {"volume": 21.16, "a": 3.485, "c": 18.099}, "minus_measured": {"volume": 0.85, "a": 0.002, "c": 0.699}, "volume_above_measured_percent": 4.2, "magnetic_order": "antiferromagnetic, undecided", "vCPU_hours": 1.6, "longest_run": "Our DFT code, r²SCAN0 relaxation (3 atoms, 98 k-points, spin-polarised, 4 steps): 97 s on 16 vCPUs (Intel Xeon)"}, {"method": "r²SCANh", "program": "our DFT code", "values": {"volume": 20.96, "a": 3.475, "c": 18.04}, "minus_measured": {"volume": 0.65, "a": -0.008, "c": 0.64}, "volume_above_measured_percent": 3.2, "magnetic_order": "antiferromagnetic, undecided", "vCPU_hours": 1.4, "longest_run": "Our DFT code, r²SCANh relaxation (6 atoms, 49 k-points, spin-polarised, 4 steps): 65 s on 16 vCPUs (AMD EPYC)"}]}, "without_a_value": [{"methods": ["SCAN in VASP"], "why": "Our set-up doesn't run it."}, {"methods": ["OFR2 in VASP"], "why": "Our set-up doesn't run it."}], "notes_on_the_results": {"notes_on_several_methods": [{"methods": ["AM05", "BLYP", "revPBE", "RPBE", "revTPSS", "B3LYP"], "note": "Its relaxation moved far from the starting structure, so its bonding may differ from the real crystal's."}, {"methods": ["AM05", "BLYP", "revPBE", "RPBE", "revTPSS", "PBE+U", "B3LYP"], "note": "Its layers, chains or molecules are all but unbound in this functional, so its volume probably depends on where the relaxation stopped."}]}}